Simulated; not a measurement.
{"formula": "LiBO2", "space_group": "P2_1/c", "property": "cell", "units": {"volume": "Å³ per atom", "a": "Å", "b": "Å", "c": "Å", "β": "degrees"}, "notes": ["The measured volume is a single paper's, mostly at room temperature, and other papers' can differ from it by 1 or 2%.", "A calculated cell leaves out zero-point and thermal expansion, unless its method names them.", "The starting structure is a measured one from the Crystallography Open Database, with 16 atoms in the primitive cell.", "The measured cell has been carried to the calculated one's setting, which needn't be its paper's.", "A method without structure_from relaxed the crystal itself. Its time sums all of its runs on this crystal, with any search of magnetic orders. A method with structure_from starts from that ground state, whose runs its time leaves out, and so does one with relaxed_again_from, which then relaxes the crystal by its own method. Runs on elements and free atoms, which many crystals share, are mostly left out too. Machines differ, so like runs' times can differ severalfold. K-points are counted before symmetry."], "measured": [{"quantity": "volume", "value": 9.26, "conditions": "at an unlisted temperature", "source": "Zachariasen, Acta Crystallographica 17, 749, 1964; COD 2310701"}, {"quantity": "a", "value": 5.838, "conditions": "at an unlisted temperature", "source": "Zachariasen, Acta Crystallographica 17, 749, 1964; COD 2310701"}, {"quantity": "b", "value": 4.348, "conditions": "at an unlisted temperature", "source": "Zachariasen, Acta Crystallographica 17, 749, 1964; COD 2310701"}, {"quantity": "c", "value": 6.449, "conditions": "at an unlisted temperature", "source": "Zachariasen, Acta Crystallographica 17, 749, 1964; COD 2310701"}, {"quantity": "β", "value": 115.12, "conditions": "at an unlisted temperature", "source": "Zachariasen, Acta Crystallographica 17, 749, 1964; COD 2310701"}], "calculated": {"learned potentials": [{"method": "MACE-MPA-0 (a learned potential that was trained on PBE), at its own relaxed structure and not DFT's", "program": "UPET 0.3.1; MACE 0.3.16; ASE 3.30", "calculation": "a look by learned potentials", "values": {"volume": 10.09}, "minus_measured": {"volume": 0.83}, "vCPU_hours": 0.96, "longest_run": "The learned potentials MACE-MPA-0, PET-MAD, PET-OMat and PET-OMATPES, relaxation in each (76 atoms): 4.2 min on 4 vCPUs (AMD EPYC)", "time_is_shared_with": ["PET-MAD", "PET-OMATPES", "PET-OMat"]}, {"method": "PET-MAD (a learned potential that was trained on r²SCAN), at its own relaxed structure and not DFT's", "program": "UPET 0.3.1; MACE 0.3.16; ASE 3.30", "calculation": "a look by learned potentials", "values": {"volume": 9.19}, "minus_measured": {"volume": -0.07}, "vCPU_hours": 0.96, "longest_run": "The learned potentials MACE-MPA-0, PET-MAD, PET-OMat and PET-OMATPES, relaxation in each (76 atoms): 4.2 min on 4 vCPUs (AMD EPYC)", "time_is_shared_with": ["PET-OMATPES", "PET-OMat", "MACE-MPA-0"]}, {"method": "PET-OMat (a learned potential that was trained on PBE), at its own relaxed structure and not DFT's", "program": "UPET 0.3.1; MACE 0.3.16; ASE 3.30", "calculation": "a look by learned potentials", "values": {"volume": 9.75}, "minus_measured": {"volume": 0.49}, "vCPU_hours": 0.96, "longest_run": "The learned potentials MACE-MPA-0, PET-MAD, PET-OMat and PET-OMATPES, relaxation in each (76 atoms): 4.2 min on 4 vCPUs (AMD EPYC)", "time_is_shared_with": ["PET-MAD", "PET-OMATPES", "MACE-MPA-0"]}, {"method": "PET-OMATPES (a learned potential that was trained on r²SCAN), at its own relaxed structure and not DFT's", "program": "UPET 0.3.1; MACE 0.3.16; ASE 3.30", "calculation": "a look by learned potentials", "values": {"volume": 9.04}, "minus_measured": {"volume": -0.22}, "vCPU_hours": 0.96, "longest_run": "The learned potentials MACE-MPA-0, PET-MAD, PET-OMat and PET-OMATPES, relaxation in each (76 atoms): 4.2 min on 4 vCPUs (AMD EPYC)", "time_is_shared_with": ["PET-MAD", "PET-OMat", "MACE-MPA-0"]}], "the local density approximation": [{"method": "LDA", "program": "our DFT code", "values": {"volume": 8.57, "a": 5.832, "b": 4.324, "c": 6.135, "β": 117.64}, "minus_measured": {"volume": -0.69, "a": -0.006, "b": -0.024, "c": -0.314, "β": 2.52}, "volume_above_measured_percent": -7.5, "vCPU_hours": 0.041, "longest_run": "Our DFT code, LDA single point with band energies (16 atoms, 72 k-points, bands at 136 k-points): 9 s on 4 vCPUs (Intel Xeon)"}], "GGAs": [{"method": "AM05", "program": "VASP 6.6.1", "values": {"volume": 9.75, "a": 5.682, "b": 4.371, "c": 6.667, "β": 109.55}, "minus_measured": {"volume": 0.49, "a": -0.156, "b": 0.023, "c": 0.218, "β": -5.57}, "volume_above_measured_percent": 5.3}, {"method": "BLYP", "program": "our DFT code", "values": {"volume": 10.08, "a": 5.675, "b": 4.418, "c": 6.799, "β": 108.93}, "minus_measured": {"volume": 0.82, "a": -0.163, "b": 0.07, "c": 0.35, "β": -6.19}, "volume_above_measured_percent": 8.8, "vCPU_hours": 0.061, "longest_run": "Our DFT code, BLYP single point with band energies (16 atoms, 60 k-points, bands at 135 k-points): 13 s on 4 vCPUs (Intel Xeon)"}, {"method": "PBE", "program": "VASP 6.6.1", "values": {"volume": 9.87, "a": 5.697, "b": 4.392, "c": 6.705, "β": 109.65}, "minus_measured": {"volume": 0.61, "a": -0.141, "b": 0.044, "c": 0.256, "β": -5.47}, "volume_above_measured_percent": 6.6}, {"method": "PBE", "program": "our DFT code", "values": {"volume": 9.88, "a": 5.683, "b": 4.394, "c": 6.706, "β": 109.18}, "minus_measured": {"volume": 0.62, "a": -0.155, "b": 0.046, "c": 0.257, "β": -5.94}, "volume_above_measured_percent": 6.7, "vCPU_hours": 0.054, "longest_run": "Our DFT code, PBE single point with band energies (16 atoms, 60 k-points, bands at 135 k-points): 12 s on 4 vCPUs (Intel Xeon)"}, {"method": "PBEsol", "program": "our DFT code", "values": {"volume": 9.32, "a": 5.806, "b": 4.363, "c": 6.453, "β": 114.14}, "minus_measured": {"volume": 0.06, "a": -0.032, "b": 0.015, "c": 0.004, "β": -0.98}, "volume_above_measured_percent": 0.6, "vCPU_hours": 0.042, "longest_run": "Our DFT code, PBEsol single point (16 atoms, 72 k-points, spin-polarised): 8 s on 4 vCPUs (Intel Xeon)"}, {"method": "PBEsol", "program": "VASP 6.6.1", "values": {"volume": 9.37, "a": 5.793, "b": 4.362, "c": 6.47, "β": 113.53}, "minus_measured": {"volume": 0.11, "a": -0.045, "b": 0.014, "c": 0.021, "β": -1.59}, "volume_above_measured_percent": 1.1}, {"method": "revPBE", "program": "our DFT code", "values": {"volume": 10.36, "a": 5.707, "b": 4.421, "c": 6.933, "β": 108.56}, "minus_measured": {"volume": 1.1, "a": -0.131, "b": 0.073, "c": 0.484, "β": -6.56}, "volume_above_measured_percent": 11.9, "vCPU_hours": 0.059, "longest_run": "Our DFT code, revPBE relaxation (16 atoms, 72 k-points, 10 steps): 13 s on 4 vCPUs (Intel Xeon)"}, {"method": "RPBE", "program": "our DFT code", "values": {"volume": 10.45, "a": 5.713, "b": 4.429, "c": 6.972, "β": 108.6}, "minus_measured": {"volume": 1.19, "a": -0.125, "b": 0.081, "c": 0.523, "β": -6.52}, "volume_above_measured_percent": 12.8, "vCPU_hours": 0.06, "longest_run": "Our DFT code, RPBE relaxation (16 atoms, 72 k-points, 10 steps): 14 s on 4 vCPUs (Intel Xeon)"}], "GGAs with dispersion forces": [{"method": "BEEF-vdW", "program": "VASP 6.6.1", "values": {"volume": 9.9, "a": 5.687, "b": 4.403, "c": 6.703, "β": 109.35}, "minus_measured": {"volume": 0.64, "a": -0.151, "b": 0.055, "c": 0.254, "β": -5.77}, "volume_above_measured_percent": 6.8}, {"method": "optB86b-vdW", "program": "VASP 6.6.1", "values": {"volume": 9.23, "a": 5.879, "b": 4.381, "c": 6.369, "β": 115.83}, "minus_measured": {"volume": -0.03, "a": 0.041, "b": 0.033, "c": -0.08, "β": 0.71}, "volume_above_measured_percent": -0.4}, {"method": "optB88-vdW", "program": "VASP 6.6.1", "values": {"volume": 9.26, "a": 5.852, "b": 4.385, "c": 6.39, "β": 115.3}, "minus_measured": {"volume": 0.0, "a": 0.014, "b": 0.037, "c": -0.059, "β": 0.18}, "volume_above_measured_percent": 0.0}, {"method": "PBE+D3", "program": "our DFT code", "values": {"volume": 9.19, "a": 5.838, "b": 4.374, "c": 6.374, "β": 115.37}, "minus_measured": {"volume": -0.07, "a": 0.0, "b": 0.026, "c": -0.075, "β": 0.25}, "volume_above_measured_percent": -0.8, "vCPU_hours": 0.039, "longest_run": "Our DFT code, PBE+D3 relaxation (16 atoms, 72 k-points, 8 steps): 10 s on 4 vCPUs (Intel Xeon)"}, {"method": "rev-vdW-DF2", "program": "VASP 6.6.1", "values": {"volume": 9.3, "a": 5.853, "b": 4.382, "c": 6.404, "β": 115.11}, "minus_measured": {"volume": 0.04, "a": 0.015, "b": 0.034, "c": -0.045, "β": -0.01}, "volume_above_measured_percent": 0.3}, {"method": "revPBE+D3", "program": "our DFT code", "values": {"volume": 9.0, "a": 5.918, "b": 4.381, "c": 6.262, "β": 117.51}, "minus_measured": {"volume": -0.26, "a": 0.08, "b": 0.033, "c": -0.187, "β": 2.39}, "volume_above_measured_percent": -2.9, "vCPU_hours": 0.056, "longest_run": "Our DFT code, revPBE+D3 single point with band energies (16 atoms, 72 k-points, bands at 136 k-points): 12 s on 4 vCPUs (Intel Xeon)"}, {"method": "rVV10", "program": "VASP 6.6.1", "values": {"volume": 9.32, "a": 5.853, "b": 4.396, "c": 6.4, "β": 115.15}, "minus_measured": {"volume": 0.06, "a": 0.015, "b": 0.048, "c": -0.049, "β": 0.03}, "volume_above_measured_percent": 0.6}, {"method": "vdW-DF-cx", "program": "VASP 6.6.1", "values": {"volume": 9.3, "a": 5.922, "b": 4.382, "c": 6.386, "β": 116.15}, "minus_measured": {"volume": 0.04, "a": 0.084, "b": 0.034, "c": -0.063, "β": 1.03}, "volume_above_measured_percent": 0.4}, {"method": "vdW-DF2", "program": "VASP 6.6.1", "values": {"volume": 9.75, "a": 5.77, "b": 4.427, "c": 6.576, "β": 111.81}, "minus_measured": {"volume": 0.49, "a": -0.068, "b": 0.079, "c": 0.127, "β": -3.31}, "volume_above_measured_percent": 5.2}, {"method": "vdW-DF3-opt2", "program": "VASP 6.6.1", "values": {"volume": 9.16, "a": 5.863, "b": 4.375, "c": 6.348, "β": 115.9}, "minus_measured": {"volume": -0.1, "a": 0.025, "b": 0.027, "c": -0.101, "β": 0.78}, "volume_above_measured_percent": -1.2}], "meta-GGAs": [{"method": "LAK", "program": "VASP 6.6.1", "values": {"volume": 9.27, "a": 5.798, "b": 4.361, "c": 6.438, "β": 114.33}, "minus_measured": {"volume": 0.01, "a": -0.04, "b": 0.013, "c": -0.011, "β": -0.79}, "volume_above_measured_percent": 0.1}, {"method": "MS2", "program": "VASP 6.6.1", "values": {"volume": 9.23, "a": 5.778, "b": 4.344, "c": 6.443, "β": 114}, "minus_measured": {"volume": -0.03, "a": -0.06, "b": -0.004, "c": -0.006, "β": -1.12}, "volume_above_measured_percent": -0.3}, {"method": "r²SCAN", "program": "our DFT code", "values": {"volume": 9.21, "a": 5.819, "b": 4.354, "c": 6.412, "β": 114.88}, "minus_measured": {"volume": -0.05, "a": -0.019, "b": 0.006, "c": -0.037, "β": -0.24}, "volume_above_measured_percent": -0.6, "vCPU_hours": 0.044, "longest_run": "Our DFT code, r²SCAN single point with band energies (16 atoms, 72 k-points, bands at 128 k-points): 11 s on 4 vCPUs (Intel Xeon 6975P-C)"}, {"method": "r²SCAN", "program": "VASP 6.6.1", "values": {"volume": 9.26, "a": 5.813, "b": 4.352, "c": 6.441, "β": 114.55}, "minus_measured": {"volume": 0.0, "a": -0.025, "b": 0.004, "c": -0.008, "β": -0.57}, "volume_above_measured_percent": 0.0}, {"method": "r²SCAN", "program": "ABINIT 10.8.3", "values": {"volume": 9.23, "a": 5.827, "b": 4.357, "c": 6.413, "β": 114.89}, "minus_measured": {"volume": -0.03, "a": -0.011, "b": 0.009, "c": -0.036, "β": -0.23}, "volume_above_measured_percent": -0.4}, {"method": "r²SCAN+D3", "program": "our DFT code", "values": {"volume": 8.92, "a": 5.857, "b": 4.345, "c": 6.277, "β": 116.68}, "minus_measured": {"volume": -0.34, "a": 0.019, "b": -0.003, "c": -0.172, "β": 1.56}, "volume_above_measured_percent": -3.7, "vCPU_hours": 0.091, "longest_run": "Our DFT code, r²SCAN+D3 single point (16 atoms, 72 k-points, spin-polarised): 11 s on 4 vCPUs (Intel Xeon)"}, {"method": "r²SCAN+D4", "program": "our DFT code", "values": {"volume": 9.03, "a": 5.842, "b": 4.349, "c": 6.327, "β": 116.02}, "minus_measured": {"volume": -0.23, "a": 0.004, "b": 0.001, "c": -0.122, "β": 0.9}, "volume_above_measured_percent": -2.5, "vCPU_hours": 0.088, "longest_run": "Our DFT code, r²SCAN+D4 single point (16 atoms, 72 k-points, spin-polarised): 10 s on 4 vCPUs (Intel Xeon)"}, {"method": "r²SCAN+rVV10", "program": "our DFT code", "values": {"volume": 8.94, "a": 5.869, "b": 4.349, "c": 6.278, "β": 116.79}, "minus_measured": {"volume": -0.32, "a": 0.031, "b": 0.001, "c": -0.171, "β": 1.67}, "volume_above_measured_percent": -3.5, "vCPU_hours": 0.089, "longest_run": "Our DFT code, r²SCAN+rVV10 single point (16 atoms, 72 k-points, spin-polarised): 10 s on 4 vCPUs (Intel Xeon)"}, {"method": "SCAN", "program": "VASP 6.6.1", "values": {"volume": 9.11, "a": 5.82, "b": 4.343, "c": 6.374, "β": 115.24}, "minus_measured": {"volume": -0.15, "a": -0.018, "b": -0.005, "c": -0.075, "β": 0.12}, "volume_above_measured_percent": -1.7}], "hybrid functionals": [{"method": "B3LYP", "program": "our DFT code", "values": {"volume": 9.72, "a": 5.641, "b": 4.376, "c": 6.678, "β": 109.36}, "minus_measured": {"volume": 0.46, "a": -0.197, "b": 0.028, "c": 0.229, "β": -5.76}, "volume_above_measured_percent": 4.9, "vCPU_hours": 0.35, "longest_run": "Our DFT code, B3LYP relaxation (16 atoms, 24 k-points, 9 steps): 25 s on 16 vCPUs (Intel Xeon)"}, {"method": "HSE06", "program": "our DFT code", "values": {"volume": 9.55, "a": 5.668, "b": 4.352, "c": 6.611, "β": 110.4}, "minus_measured": {"volume": 0.29, "a": -0.17, "b": 0.004, "c": 0.162, "β": -4.72}, "volume_above_measured_percent": 3.1, "vCPU_hours": 0.23, "longest_run": "Our DFT code, HSE06 relaxation (16 atoms, 24 k-points, 9 steps): 17 s on 16 vCPUs (AMD EPYC)"}, {"method": "HSE06", "program": "VASP 6.6.1", "values": {"volume": 9.55, "a": 5.663, "b": 4.349, "c": 6.618, "β": 110.29}, "minus_measured": {"volume": 0.29, "a": -0.175, "b": 0.001, "c": 0.169, "β": -4.83}, "volume_above_measured_percent": 3.1}, {"method": "HSE06+D3", "program": "our DFT code", "values": {"volume": 8.87, "a": 5.805, "b": 4.331, "c": 6.292, "β": 116.16}, "minus_measured": {"volume": -0.39, "a": -0.033, "b": -0.017, "c": -0.157, "β": 1.04}, "volume_above_measured_percent": -4.2, "vCPU_hours": 0.21, "longest_run": "Our DFT code, r²SCAN+rVV10 single point with band energies (16 atoms, 72 k-points, bands at 39 k-points): 14 s on 4 vCPUs (Intel Xeon)"}, {"method": "HSEsol", "program": "our DFT code", "values": {"volume": 9.08, "a": 5.783, "b": 4.328, "c": 6.397, "β": 114.85}, "minus_measured": {"volume": -0.18, "a": -0.055, "b": -0.02, "c": -0.052, "β": -0.27}, "volume_above_measured_percent": -2.0, "vCPU_hours": 0.38, "longest_run": "Our DFT code, HSEsol relaxation (16 atoms, 24 k-points, 5 steps): 51 s on 16 vCPUs (Intel Xeon)"}, {"method": "PBE0", "program": "our DFT code", "values": {"volume": 9.54, "a": 5.677, "b": 4.352, "c": 6.602, "β": 110.67}, "minus_measured": {"volume": 0.28, "a": -0.161, "b": 0.004, "c": 0.153, "β": -4.45}, "volume_above_measured_percent": 2.9, "vCPU_hours": 0.27, "longest_run": "Our DFT code, PBE0 relaxation (16 atoms, 24 k-points, 9 steps): 18 s on 16 vCPUs (AMD EPYC)"}, {"method": "r²SCAN0", "program": "our DFT code", "values": {"volume": 9.05, "a": 5.791, "b": 4.329, "c": 6.381, "β": 115.13}, "minus_measured": {"volume": -0.21, "a": -0.047, "b": -0.019, "c": -0.068, "β": 0.01}, "volume_above_measured_percent": -2.3, "vCPU_hours": 0.28, "longest_run": "Our DFT code, r²SCAN0 relaxation (16 atoms, 24 k-points, 9 steps): 39 s on 16 vCPUs (Intel Xeon)"}, {"method": "r²SCANh", "program": "our DFT code", "values": {"volume": 9.16, "a": 5.8, "b": 4.344, "c": 6.407, "β": 114.77}, "minus_measured": {"volume": -0.1, "a": -0.038, "b": -0.004, "c": -0.042, "β": -0.35}, "volume_above_measured_percent": -1.1, "vCPU_hours": 0.2, "longest_run": "Our DFT code, r²SCANh relaxation (16 atoms, 24 k-points, 6 steps): 14 s on 16 vCPUs (Intel Xeon)"}]}, "without_a_value": [{"methods": ["revTPSS in VASP"], "why": "Our set-up doesn't run it."}, {"methods": ["r²SCAN-L in VASP"], "why": "Our set-up doesn't run it."}, {"methods": ["OFR2 in VASP"], "why": "Our set-up doesn't run it."}]}